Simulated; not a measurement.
{"formula": "NaMgF3", "space_group": "Pnma", "property": "cell", "units": {"volume": "Å³ per atom", "a": "Å", "b": "Å", "c": "Å"}, "notes": ["The measured volume is a single paper's, mostly at room temperature, and other papers' can differ from it by 1 or 2%.", "A calculated cell leaves out zero-point and thermal expansion, unless its method names them.", "The starting structure is a measured one from the Crystallography Open Database, with 20 atoms in the primitive cell.", "A method without structure_from relaxed the crystal itself. Its time sums all of its runs on this crystal, with any search of magnetic orders. A method with structure_from starts from that ground state, whose runs its time leaves out, and so does one with relaxed_again_from, which then relaxes the crystal by its own method. Runs on elements and free atoms, which many crystals share, are mostly left out too. Machines differ, so like runs' times can differ severalfold. K-points are counted before symmetry."], "measured": [{"quantity": "volume", "value": 11.29, "conditions": "at 300 K", "source": "Mitchell et al., Physics and Chemistry of Minerals, 2007; COD 9010943"}, {"quantity": "a", "value": 5.489, "conditions": "at 300 K", "source": "Mitchell et al., Physics and Chemistry of Minerals, 2007; COD 9010943"}, {"quantity": "b", "value": 7.669, "conditions": "at 300 K", "source": "Mitchell et al., Physics and Chemistry of Minerals, 2007; COD 9010943"}, {"quantity": "c", "value": 5.362, "conditions": "at 300 K", "source": "Mitchell et al., Physics and Chemistry of Minerals, 2007; COD 9010943"}], "calculated": {"the local density approximation": [{"method": "LDA", "program": "our DFT code", "values": {"volume": 10.59, "a": 5.403, "b": 7.497, "c": 5.23}, "minus_measured": {"volume": -0.7, "a": -0.086, "b": -0.172, "c": -0.132}, "volume_above_measured_percent": -6.2, "vCPU_hours": 0.072, "longest_run": "Our DFT code, LDA relaxation (20 atoms, 54 k-points, 6 steps): 17 s on 4 vCPUs (AMD EPYC)"}], "GGAs": [{"method": "AM05", "program": "VASP 6.6.1", "values": {"volume": 11.56, "a": 5.54, "b": 7.727, "c": 5.4}, "minus_measured": {"volume": 0.27, "a": 0.051, "b": 0.058, "c": 0.038}, "volume_above_measured_percent": 2.4}, {"method": "BLYP", "program": "our DFT code", "values": {"volume": 11.89, "a": 5.594, "b": 7.803, "c": 5.448}, "minus_measured": {"volume": 0.6, "a": 0.105, "b": 0.134, "c": 0.086}, "volume_above_measured_percent": 5.4, "vCPU_hours": 0.07, "longest_run": "Our DFT code, BLYP relaxation (20 atoms, 36 k-points, 8 steps): 23 s on 4 vCPUs (AMD EPYC)"}, {"method": "PBE", "program": "our DFT code", "values": {"volume": 11.77, "a": 5.575, "b": 7.774, "c": 5.43}, "minus_measured": {"volume": 0.48, "a": 0.086, "b": 0.105, "c": 0.068}, "volume_above_measured_percent": 4.3, "vCPU_hours": 0.061, "longest_run": "Our DFT code, PBE relaxation (20 atoms, 36 k-points, 6 steps): 16 s on 4 vCPUs (AMD EPYC)"}, {"method": "PBEsol", "program": "our DFT code", "values": {"volume": 11.3, "a": 5.506, "b": 7.667, "c": 5.355}, "minus_measured": {"volume": 0.01, "a": 0.017, "b": -0.002, "c": -0.007}, "volume_above_measured_percent": 0.2, "vCPU_hours": 0.056, "longest_run": "Our DFT code, PBEsol single point with band energies (20 atoms, 36 k-points, bands at 72 k-points): 11 s on 4 vCPUs (AMD EPYC)"}, {"method": "revPBE", "program": "our DFT code", "values": {"volume": 12.34, "a": 5.654, "b": 7.903, "c": 5.523}, "minus_measured": {"volume": 1.05, "a": 0.165, "b": 0.234, "c": 0.161}, "volume_above_measured_percent": 9.3, "vCPU_hours": 0.069, "longest_run": "Our DFT code, revPBE relaxation (20 atoms, 36 k-points, 7 steps): 20 s on 4 vCPUs (AMD EPYC)"}, {"method": "RPBE", "program": "our DFT code", "values": {"volume": 12.45, "a": 5.673, "b": 7.927, "c": 5.538}, "minus_measured": {"volume": 1.16, "a": 0.184, "b": 0.258, "c": 0.176}, "volume_above_measured_percent": 10.3, "vCPU_hours": 0.064, "longest_run": "Our DFT code, RPBE relaxation (20 atoms, 36 k-points, 6 steps): 17 s on 4 vCPUs (AMD EPYC)"}, {"method": "PBEsol, at 300 K with vibrations, on the crystal relaxed again in that", "program": "Our DFT code; the learned potential PET-OMAD; the learned potential PET-MAD; the learned potential PET-OMat", "relaxed_again_from": "r²SCAN", "calculation": "quasi-harmonic phonons", "notes": ["Learned potentials only chose its wavevectors and screened its stability."], "values": {"volume": 11.63}, "details": {"volume": "and 11.31 without them"}, "minus_measured": {"volume": 0.34}, "vCPU_hours": 1.1, "longest_run": "Our DFT code, PBEsol single point (40 atoms, 24 k-points, 528 eV cutoff): 23 s on 4 vCPUs (AMD EPYC)"}], "GGAs with dispersion forces": [{"method": "BEEF-vdW", "program": "VASP 6.6.1", "values": {"volume": 12.0, "a": 5.618, "b": 7.819, "c": 5.462}, "minus_measured": {"volume": 0.71, "a": 0.129, "b": 0.15, "c": 0.1}, "volume_above_measured_percent": 6.3}, {"method": "optB86b-vdW", "program": "VASP 6.6.1", "values": {"volume": 11.41, "a": 5.528, "b": 7.692, "c": 5.367}, "minus_measured": {"volume": 0.12, "a": 0.039, "b": 0.023, "c": 0.005}, "volume_above_measured_percent": 1.1}, {"method": "optB88-vdW", "program": "VASP 6.6.1", "values": {"volume": 11.38, "a": 5.524, "b": 7.685, "c": 5.361}, "minus_measured": {"volume": 0.09, "a": 0.035, "b": 0.016, "c": -0.001}, "volume_above_measured_percent": 0.8}, {"method": "PBE+D3", "program": "our DFT code", "values": {"volume": 11.41, "a": 5.526, "b": 7.693, "c": 5.368}, "minus_measured": {"volume": 0.12, "a": 0.037, "b": 0.024, "c": 0.006}, "volume_above_measured_percent": 1.1, "vCPU_hours": 0.062, "longest_run": "Our DFT code, PBE+D3 relaxation (20 atoms, 36 k-points, 6 steps): 16 s on 4 vCPUs (AMD EPYC)"}, {"method": "rev-vdW-DF2", "program": "VASP 6.6.1", "values": {"volume": 11.44, "a": 5.533, "b": 7.699, "c": 5.373}, "minus_measured": {"volume": 0.15, "a": 0.044, "b": 0.03, "c": 0.011}, "volume_above_measured_percent": 1.4}, {"method": "revPBE+D3", "program": "our DFT code", "values": {"volume": 11.62, "a": 5.554, "b": 7.741, "c": 5.403}, "minus_measured": {"volume": 0.33, "a": 0.065, "b": 0.072, "c": 0.041}, "volume_above_measured_percent": 2.9, "vCPU_hours": 0.068, "longest_run": "Our DFT code, revPBE+D3 relaxation (20 atoms, 36 k-points, 7 steps): 20 s on 4 vCPUs (AMD EPYC)"}, {"method": "rVV10", "program": "VASP 6.6.1", "values": {"volume": 11.45, "a": 5.533, "b": 7.7, "c": 5.372}, "minus_measured": {"volume": 0.16, "a": 0.044, "b": 0.031, "c": 0.01}, "volume_above_measured_percent": 1.4}, {"method": "vdW-DF-cx", "program": "VASP 6.6.1", "values": {"volume": 11.56, "a": 5.543, "b": 7.728, "c": 5.397}, "minus_measured": {"volume": 0.27, "a": 0.054, "b": 0.059, "c": 0.035}, "volume_above_measured_percent": 2.4}, {"method": "vdW-DF2", "program": "VASP 6.6.1", "values": {"volume": 11.75, "a": 5.579, "b": 7.774, "c": 5.418}, "minus_measured": {"volume": 0.46, "a": 0.09, "b": 0.105, "c": 0.056}, "volume_above_measured_percent": 4.1}, {"method": "vdW-DF3-opt2", "program": "VASP 6.6.1", "values": {"volume": 11.32, "a": 5.517, "b": 7.671, "c": 5.352}, "minus_measured": {"volume": 0.03, "a": 0.028, "b": 0.002, "c": -0.01}, "volume_above_measured_percent": 0.3}], "meta-GGAs": [{"method": "LAK", "program": "VASP 6.6.1", "values": {"volume": 10.91, "a": 5.456, "b": 7.567, "c": 5.287}, "minus_measured": {"volume": -0.38, "a": -0.033, "b": -0.102, "c": -0.075}, "volume_above_measured_percent": -3.3}, {"method": "MS2", "program": "VASP 6.6.1", "values": {"volume": 11.11, "a": 5.479, "b": 7.622, "c": 5.323}, "minus_measured": {"volume": -0.18, "a": -0.01, "b": -0.047, "c": -0.039}, "volume_above_measured_percent": -1.5}, {"method": "OFR2", "program": "VASP 6.6.1", "values": {"volume": 11.03, "a": 5.466, "b": 7.6, "c": 5.311}, "minus_measured": {"volume": -0.26, "a": -0.023, "b": -0.069, "c": -0.051}, "volume_above_measured_percent": -2.3}, {"method": "revTPSS", "program": "VASP 6.6.1", "values": {"volume": 11.46, "a": 5.526, "b": 7.705, "c": 5.383}, "minus_measured": {"volume": 0.17, "a": 0.037, "b": 0.036, "c": 0.021}, "volume_above_measured_percent": 1.5}, {"method": "r²SCAN", "program": "our DFT code", "values": {"volume": 11.12, "a": 5.483, "b": 7.623, "c": 5.319}, "minus_measured": {"volume": -0.17, "a": -0.006, "b": -0.046, "c": -0.043}, "volume_above_measured_percent": -1.5, "vCPU_hours": 0.12, "longest_run": "Our DFT code, r²SCAN single point (20 atoms, 36 k-points, spin-polarised): 44 s on 4 vCPUs (Intel Xeon Platinum 8175M)"}, {"method": "r²SCAN", "program": "VASP 6.6.1", "values": {"volume": 11.03, "a": 5.47, "b": 7.6, "c": 5.306}, "minus_measured": {"volume": -0.26, "a": -0.019, "b": -0.069, "c": -0.056}, "volume_above_measured_percent": -2.3}, {"method": "r²SCAN+D3", "program": "our DFT code", "values": {"volume": 10.95, "a": 5.462, "b": 7.584, "c": 5.289}, "minus_measured": {"volume": -0.34, "a": -0.027, "b": -0.085, "c": -0.073}, "volume_above_measured_percent": -2.9, "vCPU_hours": 0.098, "longest_run": "Our DFT code, r²SCAN+D3 relaxation (20 atoms, 36 k-points, 7 steps): 26 s on 4 vCPUs (AMD EPYC)"}, {"method": "r²SCAN+D4", "program": "our DFT code", "values": {"volume": 11.05, "a": 5.473, "b": 7.607, "c": 5.308}, "minus_measured": {"volume": -0.24, "a": -0.016, "b": -0.062, "c": -0.054}, "volume_above_measured_percent": -2.1, "vCPU_hours": 0.093, "longest_run": "Our DFT code, r²SCAN+D4 relaxation (20 atoms, 36 k-points, 4 steps): 17 s on 4 vCPUs (AMD EPYC)"}, {"method": "r²SCAN+rVV10", "program": "our DFT code", "values": {"volume": 10.97, "a": 5.465, "b": 7.589, "c": 5.293}, "minus_measured": {"volume": -0.32, "a": -0.024, "b": -0.08, "c": -0.069}, "volume_above_measured_percent": -2.8, "vCPU_hours": 0.2, "longest_run": "Our DFT code, r²SCAN+rVV10 single point (20 atoms, 36 k-points, spin-polarised): 23 s on 4 vCPUs (AMD EPYC)"}, {"method": "SCAN", "program": "VASP 6.6.1", "values": {"volume": 10.89, "a": 5.45, "b": 7.565, "c": 5.28}, "minus_measured": {"volume": -0.4, "a": -0.039, "b": -0.104, "c": -0.082}, "volume_above_measured_percent": -3.5}, {"method": "r²SCAN, at 300 K with vibrations", "program": "Our DFT code; the learned potential PET-OMAD; the learned potential PET-MAD; the learned potential PET-OMat", "structure_from": "r²SCAN", "calculation": "quasi-harmonic phonons", "notes": ["Learned potentials only chose its wavevectors and screened its stability."], "values": {"volume": 11.4}, "details": {"volume": "and 11.12 without them"}, "minus_measured": {"volume": 0.11}, "vCPU_hours": 2.4, "longest_run": "Our DFT code, r²SCAN single point (40 atoms, 24 k-points): 44 s on 16 vCPUs (Intel Xeon)"}], "hybrid functionals": [{"method": "B3LYP", "program": "our DFT code", "values": {"volume": 11.43, "a": 5.528, "b": 7.7, "c": 5.37}, "minus_measured": {"volume": 0.14, "a": 0.039, "b": 0.031, "c": 0.008}, "volume_above_measured_percent": 1.3, "vCPU_hours": 0.37, "longest_run": "Our DFT code, r²SCAN single point (20 atoms, 180 k-points): 40 s on 4 vCPUs (Intel Xeon)"}, {"method": "HSE06", "program": "our DFT code", "values": {"volume": 11.32, "a": 5.508, "b": 7.673, "c": 5.357}, "minus_measured": {"volume": 0.03, "a": 0.019, "b": 0.004, "c": -0.005}, "volume_above_measured_percent": 0.3, "vCPU_hours": 0.71, "longest_run": "Our DFT code, HSE06 relaxation (20 atoms, 18 k-points, 4 steps): 1.9 min on 16 vCPUs (AMD EPYC)"}, {"method": "HSE06+D3", "program": "our DFT code", "values": {"volume": 10.92, "a": 5.453, "b": 7.579, "c": 5.284}, "minus_measured": {"volume": -0.37, "a": -0.036, "b": -0.09, "c": -0.078}, "volume_above_measured_percent": -3.3, "vCPU_hours": 0.62, "longest_run": "Our DFT code, HSE06+D3 relaxation (20 atoms, 18 k-points, 4 steps): 64 s on 16 vCPUs (Intel Xeon)"}, {"method": "HSEsol", "program": "our DFT code", "values": {"volume": 10.98, "a": 5.454, "b": 7.593, "c": 5.301}, "minus_measured": {"volume": -0.31, "a": -0.035, "b": -0.076, "c": -0.061}, "volume_above_measured_percent": -2.7, "vCPU_hours": 0.5, "longest_run": "Our DFT code, HSEsol relaxation (20 atoms, 18 k-points, 4 steps): 46 s on 16 vCPUs (AMD EPYC)"}, {"method": "PBE0", "program": "our DFT code", "values": {"volume": 11.32, "a": 5.506, "b": 7.675, "c": 5.358}, "minus_measured": {"volume": 0.03, "a": 0.017, "b": 0.006, "c": -0.004}, "volume_above_measured_percent": 0.3, "vCPU_hours": 0.31, "longest_run": "Our DFT code, r²SCAN single point (20 atoms, 200 k-points): 50 s on 4 vCPUs (Intel Xeon)"}, {"method": "r²SCAN0", "program": "our DFT code", "values": {"volume": 10.91, "a": 5.446, "b": 7.577, "c": 5.287}, "minus_measured": {"volume": -0.38, "a": -0.043, "b": -0.092, "c": -0.075}, "volume_above_measured_percent": -3.3, "vCPU_hours": 0.36, "longest_run": "Our DFT code, r²SCAN single point (20 atoms, 200 k-points): 49 s on 4 vCPUs (Intel Xeon)"}, {"method": "r²SCANh", "program": "our DFT code", "values": {"volume": 11.03, "a": 5.468, "b": 7.603, "c": 5.306}, "minus_measured": {"volume": -0.26, "a": -0.021, "b": -0.066, "c": -0.056}, "volume_above_measured_percent": -2.3, "vCPU_hours": 0.48, "longest_run": "Our DFT code, r²SCAN single point (20 atoms, 200 k-points): 50 s on 4 vCPUs (Intel Xeon)"}], "quantum Monte Carlo and coupled clusters": [{"method": "AFQMC", "program": "Our DFT code; VASP 6.6.1", "structure_from": "r²SCAN", "calculation": "AFQMC on the volume", "qualified_as": {"volume": "in a supercell of 20 atoms, carried to the infinite crystal by the RPA"}, "uncertainty_of_the_calculation": {"volume": 0.14}, "notes": ["Our DFT code calculated the energy by auxiliary-field quantum Monte Carlo (AFQMC) at 10.06, 11.12 and 12.29 Å³ per atom, in a supercell of 20 atoms at one k-point, with a basis made from PBEsol's orbitals. VASP carried it to the infinite crystal by the random-phase approximation (RPA) on Hartree–Fock orbitals. The cell's shape changes as it does under a slight pressure in r²SCAN. At each volume, r²SCAN relaxed the atoms."], "values": {"volume": 11.2}, "minus_measured": {"volume": -0.09}}]}}